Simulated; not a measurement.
{"formula": "SnO", "space_group": "P4/nmm", "property": "cell", "units": {"volume": "Å³ per atom", "a": "Å", "c": "Å"}, "notes": ["The measured volume is a single paper's, mostly at room temperature, and other papers' can differ from it by 1 or 2%.", "A calculated cell leaves out zero-point and thermal expansion, unless its method names them.", "The starting structure is a measured one from the Crystallography Open Database, with 4 atoms in the primitive cell.", "A method without structure_from relaxed the crystal itself. Its time sums all of its runs on this crystal, with any search of magnetic orders. A method with structure_from starts from that ground state, whose runs its time leaves out, and so does one with relaxed_again_from, which then relaxes the crystal by its own method. Runs on elements and free atoms, which many crystals share, are mostly left out too. Machines differ, so like runs' times can differ severalfold. K-points are counted before symmetry."], "notes_on_several_methods": [{"methods": ["MACE-MPA-0 (a learned potential that was trained on PBE), at its own relaxed structure and not DFT's", "PET-MAD (a learned potential that was trained on r²SCAN), at its own relaxed structure and not DFT's", "PET-OMat (a learned potential that was trained on PBE), at its own relaxed structure and not DFT's", "PET-OMATPES (a learned potential that was trained on r²SCAN), at its own relaxed structure and not DFT's"], "note": "If its parts are held together only weakly, the volume can be far off, since the energy then changes little with the gaps between them and no potential has dispersion."}], "caution": "Some of these results are doubtful; see the notes after them.", "measured": [{"quantity": "volume", "value": 17.47, "conditions": "at an unlisted temperature", "source": "Izumi, Journal of Solid State Chemistry, 1981; COD 1100021"}, {"quantity": "a", "value": 3.799, "conditions": "at an unlisted temperature", "source": "Izumi, Journal of Solid State Chemistry, 1981; COD 1100021"}, {"quantity": "c", "value": 4.841, "conditions": "at an unlisted temperature", "source": "Izumi, Journal of Solid State Chemistry, 1981; COD 1100021"}], "calculated": {"learned potentials": [{"method": "MACE-MPA-0 (a learned potential that was trained on PBE), at its own relaxed structure and not DFT's", "program": "UPET 0.3.1; MACE 0.3.16; ASE 3.30", "calculation": "a look by learned potentials", "caution": "Some of these results are doubtful; see the notes after them.", "values": {"volume": 19.08}, "minus_measured": {"volume": 1.61}, "vCPU_hours": 0.84, "longest_run": "The learned potentials MACE-MPA-0, PET-MAD, PET-OMat and PET-OMATPES, relaxation in each (22 atoms): 1.9 min on 4 vCPUs (AMD EPYC)", "time_is_shared_with": ["PET-MAD", "PET-OMATPES", "PET-OMat"]}, {"method": "PET-MAD (a learned potential that was trained on r²SCAN), at its own relaxed structure and not DFT's", "program": "UPET 0.3.1; MACE 0.3.16; ASE 3.30", "calculation": "a look by learned potentials", "caution": "Some of these results are doubtful; see the notes after them.", "values": {"volume": 18.65}, "minus_measured": {"volume": 1.18}, "vCPU_hours": 0.84, "longest_run": "The learned potentials MACE-MPA-0, PET-MAD, PET-OMat and PET-OMATPES, relaxation in each (22 atoms): 1.9 min on 4 vCPUs (AMD EPYC)", "time_is_shared_with": ["PET-OMATPES", "PET-OMat", "MACE-MPA-0"]}, {"method": "PET-OMat (a learned potential that was trained on PBE), at its own relaxed structure and not DFT's", "program": "UPET 0.3.1; MACE 0.3.16; ASE 3.30", "calculation": "a look by learned potentials", "caution": "Some of these results are doubtful; see the notes after them.", "values": {"volume": 18.64}, "minus_measured": {"volume": 1.17}, "vCPU_hours": 0.84, "longest_run": "The learned potentials MACE-MPA-0, PET-MAD, PET-OMat and PET-OMATPES, relaxation in each (22 atoms): 1.9 min on 4 vCPUs (AMD EPYC)", "time_is_shared_with": ["PET-MAD", "PET-OMATPES", "MACE-MPA-0"]}, {"method": "PET-OMATPES (a learned potential that was trained on r²SCAN), at its own relaxed structure and not DFT's", "program": "UPET 0.3.1; MACE 0.3.16; ASE 3.30", "calculation": "a look by learned potentials", "caution": "Some of these results are doubtful; see the notes after them.", "values": {"volume": 17.7}, "minus_measured": {"volume": 0.23}, "vCPU_hours": 0.84, "longest_run": "The learned potentials MACE-MPA-0, PET-MAD, PET-OMat and PET-OMATPES, relaxation in each (22 atoms): 1.9 min on 4 vCPUs (AMD EPYC)", "time_is_shared_with": ["PET-MAD", "PET-OMat", "MACE-MPA-0"]}], "the local density approximation": [{"method": "LDA", "program": "our DFT code", "values": {"volume": 16.52, "a": 3.767, "c": 4.656}, "minus_measured": {"volume": -0.95, "a": -0.032, "c": -0.185}, "volume_above_measured_percent": -5.4, "vCPU_hours": 0.059, "longest_run": "Our DFT code, LDA relaxation (4 atoms, 3,150 k-points, 5 steps): 15 s on 4 vCPUs (AMD EPYC)"}], "GGAs": [{"method": "AM05", "program": "VASP 6.6.1", "values": {"volume": 17.62, "a": 3.812, "c": 4.85}, "minus_measured": {"volume": 0.15, "a": 0.013, "c": 0.009}, "volume_above_measured_percent": 0.9}, {"method": "BLYP", "program": "our DFT code", "caution": "Some of these results are doubtful; see the notes after them.", "values": {"volume": 46.82}, "minus_measured": {"volume": 29.35}, "volume_above_measured_percent": 168.0, "vCPU_hours": 0.077, "longest_run": "Our DFT code, BLYP relaxation, unconverged (4 atoms, 256 k-points, 30 steps): 28 s on 4 vCPUs (AMD EPYC)", "notes_on_the_results": {"notes": ["Its relaxation moved far from the starting structure, so its bonding may differ from the real crystal's.", "Its layers, chains or molecules are all but unbound in this functional, so its volume probably depends on where the relaxation stopped."]}}, {"method": "PBE", "program": "VASP 6.6.1", "values": {"volume": 18.99, "a": 3.867, "c": 5.078}, "minus_measured": {"volume": 1.52, "a": 0.068, "c": 0.237}, "volume_above_measured_percent": 8.7}, {"method": "PBE", "program": "our DFT code", "values": {"volume": 18.97, "a": 3.867, "c": 5.074}, "minus_measured": {"volume": 1.5, "a": 0.068, "c": 0.233}, "volume_above_measured_percent": 8.6, "vCPU_hours": 0.024, "longest_run": "Our DFT code, PBE relaxation (4 atoms, 256 k-points, 8 steps): 7 s on 4 vCPUs (AMD EPYC)"}, {"method": "PBEsol", "program": "our DFT code", "values": {"volume": 17.19, "a": 3.805, "c": 4.749}, "minus_measured": {"volume": -0.28, "a": 0.006, "c": -0.092}, "volume_above_measured_percent": -1.6, "vCPU_hours": 0.061, "longest_run": "Our DFT code, PBEsol relaxation (4 atoms, 3,042 k-points, 5 steps): 16 s on 4 vCPUs (AMD EPYC)"}, {"method": "PBEsol", "program": "VASP 6.6.1", "values": {"volume": 17.21, "a": 3.806, "c": 4.751}, "minus_measured": {"volume": -0.26, "a": 0.007, "c": -0.09}, "volume_above_measured_percent": -1.5}, {"method": "revPBE", "program": "our DFT code", "values": {"volume": 20.48, "a": 3.899, "c": 5.391}, "minus_measured": {"volume": 3.01, "a": 0.1, "c": 0.55}, "volume_above_measured_percent": 17.3, "vCPU_hours": 0.028, "longest_run": "Our DFT code, revPBE relaxation (4 atoms, 256 k-points, 9 steps): 7 s on 4 vCPUs (AMD EPYC)"}, {"method": "RPBE", "program": "our DFT code", "caution": "Some of these results are doubtful; see the notes after them.", "values": {"volume": 22.06, "a": 3.911, "c": 5.768}, "minus_measured": {"volume": 4.59, "a": 0.112, "c": 0.927}, "volume_above_measured_percent": 26.3, "vCPU_hours": 0.037, "longest_run": "Our DFT code, RPBE relaxation (4 atoms, 256 k-points, 12 steps): 10 s on 4 vCPUs (AMD EPYC)", "notes_on_the_results": {"notes": ["Its layers, chains or molecules are all but unbound in this functional, so its volume probably depends on where the relaxation stopped."]}}], "GGAs with dispersion forces": [{"method": "BEEF-vdW", "program": "VASP 6.6.1", "values": {"volume": 19.92, "a": 3.892, "c": 5.26}, "minus_measured": {"volume": 2.45, "a": 0.093, "c": 0.419}, "volume_above_measured_percent": 14.1}, {"method": "optB86b-vdW", "program": "VASP 6.6.1", "values": {"volume": 17.71, "a": 3.836, "c": 4.814}, "minus_measured": {"volume": 0.24, "a": 0.037, "c": -0.027}, "volume_above_measured_percent": 1.4}, {"method": "optB88-vdW", "program": "VASP 6.6.1", "values": {"volume": 18.34, "a": 3.857, "c": 4.931}, "minus_measured": {"volume": 0.87, "a": 0.058, "c": 0.09}, "volume_above_measured_percent": 5.0}, {"method": "PBE+D3", "program": "our DFT code", "values": {"volume": 17.52, "a": 3.837, "c": 4.76}, "minus_measured": {"volume": 0.05, "a": 0.038, "c": -0.081}, "volume_above_measured_percent": 0.3, "vCPU_hours": 0.07, "longest_run": "Our DFT code, PBE+D3 single point with band energies (4 atoms, 600 k-points, bands at 899 k-points): 14 s on 4 vCPUs (AMD EPYC)"}, {"method": "rev-vdW-DF2", "program": "VASP 6.6.1", "values": {"volume": 17.99, "a": 3.844, "c": 4.87}, "minus_measured": {"volume": 0.52, "a": 0.045, "c": 0.029}, "volume_above_measured_percent": 3.0}, {"method": "revPBE+D3", "program": "our DFT code", "values": {"volume": 17.17, "a": 3.835, "c": 4.669}, "minus_measured": {"volume": -0.3, "a": 0.036, "c": -0.172}, "volume_above_measured_percent": -1.7, "vCPU_hours": 0.071, "longest_run": "Our DFT code, revPBE+D3 relaxation (4 atoms, 2,880 k-points, 6 steps): 15 s on 4 vCPUs (AMD EPYC)"}, {"method": "rVV10", "program": "VASP 6.6.1", "values": {"volume": 18.72, "a": 3.89, "c": 4.948}, "minus_measured": {"volume": 1.25, "a": 0.091, "c": 0.107}, "volume_above_measured_percent": 7.2}, {"method": "vdW-DF-cx", "program": "VASP 6.6.1", "values": {"volume": 17.21, "a": 3.817, "c": 4.725}, "minus_measured": {"volume": -0.26, "a": 0.018, "c": -0.116}, "volume_above_measured_percent": -1.5}, {"method": "vdW-DF2", "program": "VASP 6.6.1", "values": {"volume": 21.61, "a": 3.96, "c": 5.512}, "minus_measured": {"volume": 4.14, "a": 0.161, "c": 0.671}, "volume_above_measured_percent": 23.7}, {"method": "vdW-DF3-opt2", "program": "VASP 6.6.1", "values": {"volume": 17.84, "a": 3.837, "c": 4.846}, "minus_measured": {"volume": 0.37, "a": 0.038, "c": 0.005}, "volume_above_measured_percent": 2.1}], "meta-GGAs": [{"method": "LAK", "program": "VASP 6.6.1", "values": {"volume": 20.66, "a": 3.851, "c": 5.571}, "minus_measured": {"volume": 3.19, "a": 0.052, "c": 0.73}, "volume_above_measured_percent": 18.3}, {"method": "MS2", "program": "VASP 6.6.1", "values": {"volume": 17.04, "a": 3.792, "c": 4.739}, "minus_measured": {"volume": -0.43, "a": -0.007, "c": -0.102}, "volume_above_measured_percent": -2.5}, {"method": "r²SCAN", "program": "our DFT code", "values": {"volume": 17.9, "a": 3.808, "c": 4.938}, "minus_measured": {"volume": 0.43, "a": 0.009, "c": 0.097}, "volume_above_measured_percent": 2.5, "vCPU_hours": 0.051, "longest_run": "Our DFT code, r²SCAN relaxation (4 atoms, 256 k-points, 7 steps): 8 s on 4 vCPUs (AMD EPYC)"}, {"method": "r²SCAN", "program": "VASP 6.6.1", "values": {"volume": 17.97, "a": 3.812, "c": 4.945}, "minus_measured": {"volume": 0.5, "a": 0.013, "c": 0.104}, "volume_above_measured_percent": 2.9}, {"method": "r²SCAN", "program": "ABINIT 10.8.3", "values": {"volume": 17.93, "a": 3.804, "c": 4.956}, "minus_measured": {"volume": 0.46, "a": 0.005, "c": 0.115}, "volume_above_measured_percent": 2.7}, {"method": "r²SCAN+D3", "program": "our DFT code", "values": {"volume": 17.24, "a": 3.795, "c": 4.787}, "minus_measured": {"volume": -0.23, "a": -0.004, "c": -0.054}, "volume_above_measured_percent": -1.3, "vCPU_hours": 0.049, "longest_run": "Our DFT code, r²SCAN+D3 relaxation (4 atoms, 256 k-points, 7 steps): 8 s on 4 vCPUs (AMD EPYC)"}, {"method": "r²SCAN+D4", "program": "our DFT code", "values": {"volume": 17.36, "a": 3.799, "c": 4.813}, "minus_measured": {"volume": -0.11, "a": 0.0, "c": -0.028}, "volume_above_measured_percent": -0.6, "vCPU_hours": 0.043, "longest_run": "Our DFT code, r²SCAN+D4 relaxation (4 atoms, 256 k-points, 7 steps): 6 s on 4 vCPUs (AMD EPYC)"}, {"method": "r²SCAN+rVV10", "program": "our DFT code", "values": {"volume": 17.16, "a": 3.794, "c": 4.767}, "minus_measured": {"volume": -0.31, "a": -0.005, "c": -0.074}, "volume_above_measured_percent": -1.8, "vCPU_hours": 0.091, "longest_run": "Our DFT code, r²SCAN+rVV10 single point with density of states (4 atoms, 1,944 k-points): 13 s on 4 vCPUs (Intel Xeon)"}, {"method": "SCAN", "program": "VASP 6.6.1", "values": {"volume": 17.65, "a": 3.803, "c": 4.883}, "minus_measured": {"volume": 0.18, "a": 0.004, "c": 0.042}, "volume_above_measured_percent": 1.1}], "hybrid functionals": [{"method": "B3LYP", "program": "our DFT code", "caution": "Some of these results are doubtful; see the notes after them.", "values": {"volume": 24.89, "a": 3.844, "c": 6.735}, "minus_measured": {"volume": 7.42, "a": 0.045, "c": 1.894}, "volume_above_measured_percent": 42.5, "vCPU_hours": 0.28, "longest_run": "Our DFT code, B3LYP relaxation (4 atoms, 108 k-points, 16 steps): 36 s on 16 vCPUs (AMD EPYC)", "notes_on_the_results": {"notes": ["Its relaxation moved far from the starting structure, so its bonding may differ from the real crystal's.", "Its layers, chains or molecules are all but unbound in this functional, so its volume probably depends on where the relaxation stopped."]}}, {"method": "HSE06", "program": "our DFT code", "values": {"volume": 18.12, "a": 3.8, "c": 5.021}, "minus_measured": {"volume": 0.65, "a": 0.001, "c": 0.18}, "volume_above_measured_percent": 3.8, "vCPU_hours": 0.15, "longest_run": "Our DFT code, r²SCAN relaxation (4 atoms, 256 k-points, 7 steps): 8 s on 4 vCPUs (AMD EPYC)"}, {"method": "HSE06", "program": "VASP 6.6.1", "values": {"volume": 18.3, "a": 3.8, "c": 5.069}, "minus_measured": {"volume": 0.83, "a": 0.001, "c": 0.228}, "volume_above_measured_percent": 4.8}, {"method": "HSE06+D3", "program": "our DFT code", "values": {"volume": 16.43, "a": 3.757, "c": 4.658}, "minus_measured": {"volume": -1.04, "a": -0.042, "c": -0.183}, "volume_above_measured_percent": -5.9, "vCPU_hours": 0.3, "longest_run": "Our DFT code, HSE06+D3 relaxation (4 atoms, 108 k-points, 6 steps): 53 s on 16 vCPUs (Intel Xeon Platinum 8488C)"}, {"method": "HSEsol", "program": "our DFT code", "values": {"volume": 17.04, "a": 3.764, "c": 4.81}, "minus_measured": {"volume": -0.43, "a": -0.035, "c": -0.031}, "volume_above_measured_percent": -2.5, "vCPU_hours": 0.46, "longest_run": "Our DFT code, HSEsol relaxation (4 atoms, 128 k-points, 5 steps): 47 s on 16 vCPUs (Intel Xeon)"}, {"method": "PBE0", "program": "our DFT code", "values": {"volume": 18.14, "a": 3.799, "c": 5.029}, "minus_measured": {"volume": 0.67, "a": 0.0, "c": 0.188}, "volume_above_measured_percent": 3.9, "vCPU_hours": 0.19, "longest_run": "Our DFT code, PBE0 single point with band energies (4 atoms, 216 k-points, bands at 1 k-point): 15 s on 16 vCPUs (AMD EPYC)"}, {"method": "r²SCAN0", "program": "our DFT code", "values": {"volume": 17.71, "a": 3.771, "c": 4.982}, "minus_measured": {"volume": 0.24, "a": -0.028, "c": 0.141}, "volume_above_measured_percent": 1.4, "vCPU_hours": 0.14, "longest_run": "Our DFT code, r²SCAN relaxation (4 atoms, 256 k-points, 7 steps): 8 s on 4 vCPUs (AMD EPYC)"}, {"method": "r²SCANh", "program": "our DFT code", "values": {"volume": 17.84, "a": 3.793, "c": 4.96}, "minus_measured": {"volume": 0.37, "a": -0.006, "c": 0.119}, "volume_above_measured_percent": 2.1, "vCPU_hours": 0.16, "longest_run": "Our DFT code, r²SCANh relaxation (4 atoms, 108 k-points, 5 steps): 9 s on 16 vCPUs (AMD EPYC)"}]}, "without_a_value": [{"methods": ["revTPSS in VASP"], "why": "Our set-up doesn't run it."}, {"methods": ["r²SCAN-L in VASP"], "why": "Our set-up doesn't run it."}, {"methods": ["OFR2 in VASP"], "why": "Our set-up doesn't run it."}], "notes_on_the_results": {"notes_on_several_methods": [{"methods": ["MACE-MPA-0 (a learned potential that was trained on PBE), at its own relaxed structure and not DFT's", "PET-MAD (a learned potential that was trained on r²SCAN), at its own relaxed structure and not DFT's", "PET-OMat (a learned potential that was trained on PBE), at its own relaxed structure and not DFT's", "PET-OMATPES (a learned potential that was trained on r²SCAN), at its own relaxed structure and not DFT's"], "note": "The two that learned r²SCAN differ by 5% in volume, so the structure above is doubtful, and the other's may be the nearer to r²SCAN's own."}]}}